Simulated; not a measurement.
{"formula": "NiSi", "space_group": "Pnma", "property": "formation and cohesive energy", "units": {"formation energy": "eV per atom", "cohesive energy": "eV per atom"}, "notes": ["A measured enthalpy of formation is usually for about 298 K, and from the elements in their standard states. It includes zero-point motion and the heat that the compound and its elements take up from 0 K, which a calculated formation energy leaves out.", "The measured volume is a single paper's, mostly at room temperature, and other papers' can differ from it by 1 or 2%.", "The starting structure is a measured one from the Crystallography Open Database, with 8 atoms in the primitive cell.", "A method without structure_from relaxed the crystal itself. Its time sums all of its runs on this crystal, with any search of magnetic orders. A method with structure_from starts from that ground state, whose runs its time leaves out, and so does one with relaxed_again_from, which then relaxes the crystal by its own method. Runs on elements and free atoms, which many crystals share, are mostly left out too. Machines differ, so like runs' times can differ severalfold. K-points are counted before symmetry."], "notes_on_several_methods": [{"methods": ["B3LYP", "HSE06", "HSE06+D3", "HSEsol", "PBE0", "r²SCAN0", "r²SCANh"], "note": "Elemental Ni's magnetic order and energy are in doubt, since its d orbitals have several states. In our tests in HSE06, a ferromagnet of lower symmetry lay 0.05 eV per atom below the cubic one that was compared."}], "measured": [{"quantity": "enthalpy of formation", "value": -0.447, "conditions": "taken here to be of the form with space group Pnma", "source": "quoted by Connétable and Thomas, Journal of Alloys and Compounds, 2011"}, {"quantity": "cohesive energy", "value": 5.01, "conditions": "as an enthalpy, which we made from the first enthalpy of formation above and the elements' measured enthalpies of atomisation at 298 K", "source": "for the elements, McBride et al., NASA Glenn Coefficients for Calculating Thermodynamic Properties of Individual Species, 2002; Cox et al., CODATA Key Values for Thermodynamics, 1989", "remark": "Vibrations, and the free atoms' spin–orbit coupling, usually put such a value below the cohesive energy that is calculated without them, most of all with light or with heavy elements."}], "calculated": {"learned potentials": [{"method": "MACE-MPA-0 (a learned potential that was trained on PBE), at its own relaxed structure and not DFT's", "program": "UPET 0.3.1; MACE 0.3.16; ASE 3.30", "values": {"formation energy": -0.511}, "minus_measured": {"formation energy": -0.064}, "vCPU_hours": 0.73, "longest_run": "The learned potentials MACE-MPA-0, PET-MAD, PET-OMat and PET-OMATPES, relaxation in each (31 atoms): 64 s on 4 vCPUs (AMD EPYC)", "time_is_shared_with": ["PET-OMATPES", "PET-OMat"]}, {"method": "PET-OMat (a learned potential that was trained on PBE), at its own relaxed structure and not DFT's", "program": "UPET 0.3.1; MACE 0.3.16; ASE 3.30", "values": {"formation energy": -0.478}, "minus_measured": {"formation energy": -0.031}, "vCPU_hours": 0.73, "longest_run": "The learned potentials MACE-MPA-0, PET-MAD, PET-OMat and PET-OMATPES, relaxation in each (31 atoms): 64 s on 4 vCPUs (AMD EPYC)", "time_is_shared_with": ["PET-OMATPES", "MACE-MPA-0"]}, {"method": "PET-OMATPES (a learned potential that was trained on r²SCAN), at its own relaxed structure and not DFT's", "program": "UPET 0.3.1; MACE 0.3.16; ASE 3.30", "values": {"formation energy": -0.465}, "minus_measured": {"formation energy": -0.018}, "vCPU_hours": 0.73, "longest_run": "The learned potentials MACE-MPA-0, PET-MAD, PET-OMat and PET-OMATPES, relaxation in each (31 atoms): 64 s on 4 vCPUs (AMD EPYC)", "time_is_shared_with": ["PET-OMat", "MACE-MPA-0"]}], "the local density approximation": [{"method": "LDA", "program": "our DFT code", "notes": ["Its PAW files were made for PBE, and in tests two programs' LDA formation energies typically differed by 0.01 eV per atom, and by 0.02 in oxides."], "values": {"formation energy": -0.612}, "minus_measured": {"formation energy": -0.165}, "volume_above_measured_percent": -4.8, "vCPU_hours": 0.18, "longest_run": "Our DFT code, LDA relaxation (8 atoms, 400 k-points, 9 steps): 62 s on 4 vCPUs (Intel Xeon)"}], "GGAs": [{"method": "AM05", "program": "VASP 6.6.1", "values": {"formation energy": -0.615}, "minus_measured": {"formation energy": -0.168}, "volume_above_measured_percent": -2.9}, {"method": "BLYP", "program": "our DFT code", "values": {"formation energy": -0.31}, "minus_measured": {"formation energy": 0.137}, "volume_above_measured_percent": 6.9, "vCPU_hours": 0.26, "longest_run": "Our DFT code, BLYP relaxation (8 atoms, 400 k-points, 8 steps): 64 s on 4 vCPUs (Intel Xeon)"}, {"method": "PBE", "program": "VASP 6.6.1", "values": {"formation energy": -0.503}, "minus_measured": {"formation energy": -0.056}, "volume_above_measured_percent": 1.1}, {"method": "PBE", "program": "our DFT code", "values": {"formation energy": -0.503}, "minus_measured": {"formation energy": -0.056}, "volume_above_measured_percent": 1.0, "vCPU_hours": 0.34, "longest_run": "Our DFT code, PBE relaxation (8 atoms, 400 k-points, 10 steps): 75 s on 4 vCPUs (Intel Xeon)"}, {"method": "PBEsol", "program": "our DFT code", "values": {"formation energy": -0.59}, "minus_measured": {"formation energy": -0.143}, "volume_above_measured_percent": -2.5, "vCPU_hours": 0.16, "longest_run": "Our DFT code, PBEsol relaxation (8 atoms, 400 k-points, 9 steps): 70 s on 4 vCPUs (Intel Xeon)"}, {"method": "PBEsol", "program": "VASP 6.6.1", "values": {"formation energy": -0.592}, "minus_measured": {"formation energy": -0.145}, "volume_above_measured_percent": -2.1}, {"method": "revPBE", "program": "our DFT code", "values": {"formation energy": -0.475}, "minus_measured": {"formation energy": -0.028}, "volume_above_measured_percent": 2.6, "vCPU_hours": 0.31, "longest_run": "Our DFT code, revPBE relaxation (8 atoms, 400 k-points, 11 steps): 85 s on 4 vCPUs (Intel Xeon)"}, {"method": "RPBE", "program": "our DFT code", "values": {"formation energy": -0.464}, "minus_measured": {"formation energy": -0.017}, "volume_above_measured_percent": 3.2, "vCPU_hours": 0.26, "longest_run": "Our DFT code, RPBE relaxation (8 atoms, 400 k-points, 9 steps): 69 s on 4 vCPUs (Intel Xeon)"}], "GGAs with dispersion forces": [{"method": "BEEF-vdW", "program": "VASP 6.6.1", "values": {"formation energy": -0.446}, "minus_measured": {"formation energy": 0.001}, "volume_above_measured_percent": 1.7}, {"method": "optB86b-vdW", "program": "VASP 6.6.1", "values": {"formation energy": -0.5}, "minus_measured": {"formation energy": -0.053}, "volume_above_measured_percent": 0.0}, {"method": "optB88-vdW", "program": "VASP 6.6.1", "values": {"formation energy": -0.426}, "minus_measured": {"formation energy": 0.021}, "volume_above_measured_percent": 2.0}, {"method": "PBE+D3", "program": "our DFT code", "values": {"formation energy": -0.582}, "minus_measured": {"formation energy": -0.135}, "volume_above_measured_percent": -2.5, "vCPU_hours": 0.2, "longest_run": "Our DFT code, PBE+D3 relaxation (8 atoms, 400 k-points, 10 steps): 76 s on 4 vCPUs (Intel Xeon)"}, {"method": "rev-vdW-DF2", "program": "VASP 6.6.1", "values": {"formation energy": -0.503}, "minus_measured": {"formation energy": -0.056}, "volume_above_measured_percent": 0.2}, {"method": "revPBE+D3", "program": "our DFT code", "values": {"formation energy": -0.634}, "minus_measured": {"formation energy": -0.187}, "volume_above_measured_percent": -4.3, "vCPU_hours": 0.17, "longest_run": "Our DFT code, revPBE+D3 relaxation (8 atoms, 400 k-points, 10 steps): 73 s on 4 vCPUs (Intel Xeon)"}, {"method": "rVV10", "program": "VASP 6.6.1", "values": {"formation energy": -0.394}, "minus_measured": {"formation energy": 0.053}, "volume_above_measured_percent": 3.0}, {"method": "vdW-DF-cx", "program": "VASP 6.6.1", "values": {"formation energy": -0.543}, "minus_measured": {"formation energy": -0.096}, "volume_above_measured_percent": -1.2}, {"method": "vdW-DF2", "program": "VASP 6.6.1", "values": {"formation energy": -0.225}, "minus_measured": {"formation energy": 0.222}, "volume_above_measured_percent": 9.8}, {"method": "vdW-DF3-opt2", "program": "VASP 6.6.1", "values": {"formation energy": -0.511}, "minus_measured": {"formation energy": -0.064}, "volume_above_measured_percent": -0.2}, {"method": "BEEF-vdW, with its ensemble's spread", "program": "VASP 6.6.1", "relaxed_again_from": "r²SCAN", "uncertainty_of_the_calculation": {"formation energy": 0.13}, "values": {"formation energy": -0.446}, "minus_measured": {"formation energy": 0.001}}], "meta-GGAs": [{"method": "LAK", "program": "VASP 6.6.1", "values": {"formation energy": -0.312}, "minus_measured": {"formation energy": 0.135}, "volume_above_measured_percent": 1.3}, {"method": "MS2", "program": "VASP 6.6.1", "values": {"formation energy": -0.37}, "minus_measured": {"formation energy": 0.077}, "volume_above_measured_percent": -2.2}, {"method": "OFR2", "program": "VASP 6.6.1", "notes": ["In our tests this functional took one or more elements, which it isn't run on, to energies that seem too low by over 0.1 eV per atom. A compound could do the same."], "values": {"formation energy": -0.492}, "minus_measured": {"formation energy": -0.045}, "volume_above_measured_percent": -1.8}, {"method": "revTPSS", "program": "VASP 6.6.1", "notes": ["In our tests this functional took one or more elements, which it isn't run on, to energies that seem too low by over 0.1 eV per atom. A compound could do the same."], "values": {"formation energy": -0.581}, "minus_measured": {"formation energy": -0.134}, "volume_above_measured_percent": -3.2}, {"method": "r²SCAN", "program": "our DFT code", "values": {"formation energy": -0.475, "cohesive energy": 5.14}, "minus_measured": {"formation energy": -0.028, "cohesive energy": 0.13}, "volume_above_measured_percent": -1.7, "vCPU_hours": 0.41, "longest_run": "Our DFT code, r²SCAN relaxation (8 atoms, 400 k-points, 9 steps): 53 s on 16 vCPUs (Intel Xeon)"}, {"method": "r²SCAN", "program": "VASP 6.6.1", "values": {"formation energy": -0.473, "cohesive energy": 5.12}, "minus_measured": {"formation energy": -0.026, "cohesive energy": 0.11}, "volume_above_measured_percent": -1.7}, {"method": "r²SCAN", "program": "ABINIT 10.8.3", "values": {"formation energy": -0.473}, "minus_measured": {"formation energy": -0.026}, "volume_above_measured_percent": -1.5}, {"method": "r²SCAN+D3", "program": "our DFT code", "values": {"formation energy": -0.512}, "minus_measured": {"formation energy": -0.065}, "volume_above_measured_percent": -3.2, "vCPU_hours": 0.47, "longest_run": "Our DFT code, r²SCAN+D3 relaxation (8 atoms, 400 k-points, 10 steps): 60 s on 16 vCPUs (Intel Xeon)"}, {"method": "r²SCAN+D4", "program": "our DFT code", "values": {"formation energy": -0.504}, "minus_measured": {"formation energy": -0.057}, "volume_above_measured_percent": -2.7, "vCPU_hours": 0.44, "longest_run": "Our DFT code, r²SCAN+D4 single point (8 atoms, 350 k-points, spin-polarised, light settings): 48 s on 4 vCPUs (Intel Xeon)"}, {"method": "r²SCAN+rVV10", "program": "our DFT code", "values": {"formation energy": -0.488, "cohesive energy": 5.35}, "minus_measured": {"formation energy": -0.041, "cohesive energy": 0.34}, "volume_above_measured_percent": -2.3, "vCPU_hours": 0.43, "longest_run": "Our DFT code, r²SCAN+rVV10 single point (8 atoms, 350 k-points, spin-polarised, light settings): 51 s on 4 vCPUs (Intel Xeon)"}, {"method": "r²SCAN-L", "program": "VASP 6.6.1", "notes": ["In our tests this functional took one or more elements, which it isn't run on, to energies that seem too low by over 0.1 eV per atom. A compound could do the same."], "values": {"formation energy": -0.397}, "minus_measured": {"formation energy": 0.05}, "volume_above_measured_percent": 0.2}], "hybrid functionals": [{"method": "B3LYP", "program": "our DFT code", "values": {"formation energy": -0.357}, "minus_measured": {"formation energy": 0.09}, "volume_above_measured_percent": 2.0, "vCPU_hours": 2.1, "longest_run": "Our DFT code, B3LYP relaxation (8 atoms, 128 k-points, 5 steps): 3.8 min on 16 vCPUs (AMD EPYC)"}, {"method": "HSE06", "program": "our DFT code", "values": {"formation energy": -0.521}, "minus_measured": {"formation energy": -0.074}, "volume_above_measured_percent": -2.6, "vCPU_hours": 2.1, "longest_run": "Our DFT code, HSE06 single point (8 atoms, 128 k-points, spin-polarised): 2.4 min on 16 vCPUs (AMD EPYC)", "notes_on_the_results": {"notes": ["Its formation energy is from fcc Ni (space group Fm-3m, antiferromagnetic in the lowest state that our search found in HSE06, unlike the real metal) and Si (space group Fd-3m)."]}}, {"method": "HSE06+D3", "program": "our DFT code", "values": {"formation energy": -0.631}, "minus_measured": {"formation energy": -0.184}, "volume_above_measured_percent": -6.6, "vCPU_hours": 2.1, "longest_run": "Our DFT code, HSE06+D3 relaxation (8 atoms, 128 k-points, 9 steps): 2.6 min on 16 vCPUs (AMD EPYC)"}, {"method": "HSEsol", "program": "our DFT code", "values": {"formation energy": -0.6}, "minus_measured": {"formation energy": -0.153}, "volume_above_measured_percent": -4.8, "vCPU_hours": 1.9, "longest_run": "Our DFT code, HSEsol single point (8 atoms, 128 k-points, spin-polarised): 3.0 min on 16 vCPUs (AMD EPYC)"}, {"method": "PBE0", "program": "our DFT code", "values": {"formation energy": -0.524}, "minus_measured": {"formation energy": -0.077}, "volume_above_measured_percent": -2.8, "vCPU_hours": 1.4, "longest_run": "Our DFT code, PBE0 relaxation (8 atoms, 128 k-points, 6 steps): 2.1 min on 16 vCPUs (AMD EPYC)", "notes_on_the_results": {"notes": ["Its formation energy is from fcc Ni (space group Fm-3m, antiferromagnetic in the lowest state that our search found in PBE0, unlike the real metal) and Si (space group Fd-3m)."]}}, {"method": "r²SCAN0", "program": "our DFT code", "values": {"formation energy": -0.446}, "minus_measured": {"formation energy": 0.001}, "volume_above_measured_percent": -4.4, "vCPU_hours": 2.1, "longest_run": "Our DFT code, r²SCAN0 single point (8 atoms, 128 k-points, spin-polarised): 2.8 min on 16 vCPUs (Intel Xeon)", "notes_on_the_results": {"notes": ["Its formation energy is from fcc Ni (space group Fm-3m, antiferromagnetic in the lowest state that our search found in r²SCAN0, unlike the real metal) and Si (space group Fd-3m)."]}}, {"method": "r²SCANh", "program": "our DFT code", "values": {"formation energy": -0.501}, "minus_measured": {"formation energy": -0.054}, "volume_above_measured_percent": -2.9, "vCPU_hours": 1.7, "longest_run": "Our DFT code, r²SCANh relaxation (8 atoms, 128 k-points, 4 steps): 2.9 min on 16 vCPUs (AMD EPYC)"}], "the RPA": [{"method": "RPA", "program": "VASP 6.6.1", "structure_from": "r²SCAN", "uncertainty_of_the_calculation": {"formation energy": 0.04, "cohesive energy": 0.31}, "notes": ["The RPA's orbitals, r²SCAN's and not PBEsol's, were chosen here partly because they matched measured energies and volumes slightly better, in tests that may have included this crystal."], "values": {"formation energy": -0.38, "cohesive energy": 4.75}, "minus_measured": {"formation energy": 0.07, "cohesive energy": -0.26}}]}, "without_a_value": [{"methods": ["PBE+U in our DFT code"], "why": "Our set-up doesn't run it: PBE+U's Hubbard U and elements' energies were fitted to oxides, and don't hold in an alloy."}, {"methods": ["SCAN in VASP"], "why": "Our set-up doesn't run it."}, {"methods": ["AFQMC on cohesion, on r²SCAN in our DFT code"], "why": "Our set-up doesn't run it: This set-up of AFQMC has no energy for a free atom of Ni."}, {"methods": ["diffusion Monte Carlo on cohesion, on r²SCAN in our DFT code"], "why": "Our set-up doesn't run it: As it's set up here, diffusion Monte Carlo takes only an insulator without moments, and this crystal isn't one."}]}